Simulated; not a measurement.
{"formula": "Ca4LaO(BO3)3", "space_group": "Cm", "property": "cell", "units": {"volume": "Å³ per atom", "a": "Å", "b": "Å", "c": "Å", "β": "degrees"}, "notes": ["The measured volume is a single paper's, mostly at room temperature, and other papers' can differ from it by 1 or 2%.", "A calculated cell leaves out zero-point and thermal expansion, unless its method names them.", "The starting structure is a measured one from the Crystallography Open Database, with 18 atoms in the primitive cell.", "The measured cell has been carried to the calculated one's setting, which needn't be its paper's.", "A method without structure_from relaxed the crystal itself. Its time sums all of its runs on this crystal, with any search of magnetic orders. A method with structure_from starts from that ground state, whose runs its time leaves out, and so does one with relaxed_again_from, which then relaxes the crystal by its own method. Runs on elements and free atoms, which many crystals share, are mostly left out too. Machines differ, so like runs' times can differ severalfold. K-points are counted before symmetry."], "measured": [{"quantity": "volume", "value": 13.01, "conditions": "at an unlisted temperature", "source": "Zhurnal Neorganicheskoi Khimii 48, 5, 2003; COD 1510887"}, {"quantity": "a", "value": 8.183, "conditions": "at an unlisted temperature", "source": "Zhurnal Neorganicheskoi Khimii 48, 5, 2003; COD 1510887"}, {"quantity": "b", "value": 16.11, "conditions": "at an unlisted temperature", "source": "Zhurnal Neorganicheskoi Khimii 48, 5, 2003; COD 1510887"}, {"quantity": "c", "value": 3.623, "conditions": "at an unlisted temperature", "source": "Zhurnal Neorganicheskoi Khimii 48, 5, 2003; COD 1510887"}, {"quantity": "β", "value": 101.36, "conditions": "at an unlisted temperature", "source": "Zhurnal Neorganicheskoi Khimii 48, 5, 2003; COD 1510887"}], "calculated": {"the local density approximation": [{"method": "LDA", "program": "our DFT code", "values": {"volume": 12.28, "a": 8.021, "b": 15.767, "c": 3.565, "β": 101.31}, "minus_measured": {"volume": -0.73, "a": -0.162, "b": -0.343, "c": -0.058, "β": -0.05}, "volume_above_measured_percent": -5.6, "vCPU_hours": 0.15, "longest_run": "Our DFT code, LDA single point (18 atoms, 192 k-points): 34 s on 4 vCPUs (Intel Xeon)"}], "GGAs": [{"method": "AM05", "program": "VASP 6.6.1", "values": {"volume": 12.86, "a": 8.136, "b": 16.034, "c": 3.619, "β": 101.41}, "minus_measured": {"volume": -0.15, "a": -0.047, "b": -0.076, "c": -0.004, "β": 0.05}, "volume_above_measured_percent": -1.2}, {"method": "BLYP", "program": "our DFT code", "values": {"volume": 13.59, "a": 8.276, "b": 16.382, "c": 3.681, "β": 101.39}, "minus_measured": {"volume": 0.58, "a": 0.093, "b": 0.272, "c": 0.058, "β": 0.03}, "volume_above_measured_percent": 4.5, "vCPU_hours": 0.16, "longest_run": "Our DFT code, BLYP single point (18 atoms, 180 k-points): 34 s on 4 vCPUs (Intel Xeon)"}, {"method": "PBE", "program": "our DFT code", "values": {"volume": 13.23, "a": 8.206, "b": 16.208, "c": 3.655, "β": 101.43}, "minus_measured": {"volume": 0.22, "a": 0.023, "b": 0.098, "c": 0.032, "β": 0.07}, "volume_above_measured_percent": 1.7, "vCPU_hours": 0.16, "longest_run": "Our DFT code, PBE single point (18 atoms, 180 k-points): 38 s on 4 vCPUs (Intel Xeon)"}, {"method": "PBEsol", "program": "our DFT code", "values": {"volume": 12.73, "a": 8.109, "b": 15.974, "c": 3.61, "β": 101.38}, "minus_measured": {"volume": -0.28, "a": -0.074, "b": -0.136, "c": -0.013, "β": 0.02}, "volume_above_measured_percent": -2.1, "vCPU_hours": 0.15, "longest_run": "Our DFT code, PBEsol single point (18 atoms, 192 k-points): 32 s on 4 vCPUs (Intel Xeon)"}, {"method": "revPBE", "program": "our DFT code", "values": {"volume": 13.6, "a": 8.277, "b": 16.371, "c": 3.689, "β": 101.52}, "minus_measured": {"volume": 0.59, "a": 0.094, "b": 0.261, "c": 0.066, "β": 0.16}, "volume_above_measured_percent": 4.6, "vCPU_hours": 0.26, "longest_run": "Our DFT code, revPBE single point (18 atoms, 180 k-points): 40 s on 4 vCPUs (Intel Xeon)"}, {"method": "RPBE", "program": "our DFT code", "values": {"volume": 13.73, "a": 8.3, "b": 16.426, "c": 3.7, "β": 101.56}, "minus_measured": {"volume": 0.72, "a": 0.117, "b": 0.316, "c": 0.077, "β": 0.2}, "volume_above_measured_percent": 5.6, "vCPU_hours": 0.16, "longest_run": "Our DFT code, RPBE single point (18 atoms, 160 k-points): 35 s on 4 vCPUs (Intel Xeon)"}], "GGAs with dispersion forces": [{"method": "BEEF-vdW", "program": "VASP 6.6.1", "values": {"volume": 13.38, "a": 8.231, "b": 16.29, "c": 3.665, "β": 101.38}, "minus_measured": {"volume": 0.37, "a": 0.048, "b": 0.18, "c": 0.042, "β": 0.02}, "volume_above_measured_percent": 2.9}, {"method": "optB86b-vdW", "program": "VASP 6.6.1", "values": {"volume": 12.88, "a": 8.134, "b": 16.058, "c": 3.619, "β": 101.33}, "minus_measured": {"volume": -0.13, "a": -0.049, "b": -0.052, "c": -0.004, "β": -0.03}, "volume_above_measured_percent": -1.0}, {"method": "optB88-vdW", "program": "VASP 6.6.1", "values": {"volume": 12.95, "a": 8.149, "b": 16.104, "c": 3.622, "β": 101.27}, "minus_measured": {"volume": -0.06, "a": -0.034, "b": -0.006, "c": -0.001, "β": -0.09}, "volume_above_measured_percent": -0.4}, {"method": "PBE+D3", "program": "our DFT code", "values": {"volume": 12.91, "a": 8.141, "b": 16.069, "c": 3.624, "β": 101.35}, "minus_measured": {"volume": -0.1, "a": -0.042, "b": -0.041, "c": 0.001, "β": -0.01}, "volume_above_measured_percent": -0.7, "vCPU_hours": 0.17, "longest_run": "Our DFT code, PBE+D3 single point (18 atoms, 192 k-points): 35 s on 4 vCPUs (Intel Xeon)"}, {"method": "rev-vdW-DF2", "program": "VASP 6.6.1", "values": {"volume": 12.91, "a": 8.142, "b": 16.076, "c": 3.621, "β": 101.33}, "minus_measured": {"volume": -0.1, "a": -0.041, "b": -0.034, "c": -0.002, "β": -0.03}, "volume_above_measured_percent": -0.7}, {"method": "revPBE+D3", "program": "our DFT code", "values": {"volume": 12.96, "a": 8.15, "b": 16.102, "c": 3.626, "β": 101.29}, "minus_measured": {"volume": -0.05, "a": -0.033, "b": -0.008, "c": 0.003, "β": -0.07}, "volume_above_measured_percent": -0.4, "vCPU_hours": 0.19, "longest_run": "Our DFT code, revPBE+D3 single point (18 atoms, 180 k-points): 36 s on 4 vCPUs (Intel Xeon)"}, {"method": "rVV10", "program": "VASP 6.6.1", "values": {"volume": 13.13, "a": 8.188, "b": 16.168, "c": 3.64, "β": 101.25}, "minus_measured": {"volume": 0.12, "a": 0.005, "b": 0.058, "c": 0.017, "β": -0.11}, "volume_above_measured_percent": 0.9}, {"method": "vdW-DF-cx", "program": "VASP 6.6.1", "values": {"volume": 12.81, "a": 8.122, "b": 16.017, "c": 3.614, "β": 101.35}, "minus_measured": {"volume": -0.2, "a": -0.061, "b": -0.093, "c": -0.009, "β": -0.01}, "volume_above_measured_percent": -1.6}, {"method": "vdW-DF2", "program": "VASP 6.6.1", "values": {"volume": 13.61, "a": 8.279, "b": 16.401, "c": 3.678, "β": 101.28}, "minus_measured": {"volume": 0.6, "a": 0.096, "b": 0.291, "c": 0.055, "β": -0.08}, "volume_above_measured_percent": 4.6}, {"method": "vdW-DF3-opt2", "program": "VASP 6.6.1", "values": {"volume": 12.83, "a": 8.127, "b": 16.041, "c": 3.614, "β": 101.32}, "minus_measured": {"volume": -0.18, "a": -0.056, "b": -0.069, "c": -0.009, "β": -0.04}, "volume_above_measured_percent": -1.3}], "meta-GGAs": [{"method": "LAK", "program": "VASP 6.6.1", "values": {"volume": 13.1, "a": 8.191, "b": 16.134, "c": 3.638, "β": 101.29}, "minus_measured": {"volume": 0.09, "a": 0.008, "b": 0.024, "c": 0.015, "β": -0.07}, "volume_above_measured_percent": 0.7}, {"method": "MS2", "program": "VASP 6.6.1", "values": {"volume": 12.88, "a": 8.143, "b": 16.025, "c": 3.627, "β": 101.48}, "minus_measured": {"volume": -0.13, "a": -0.04, "b": -0.085, "c": 0.004, "β": 0.12}, "volume_above_measured_percent": -0.9}, {"method": "revTPSS", "program": "VASP 6.6.1", "values": {"volume": 13.0, "a": 8.166, "b": 16.066, "c": 3.641, "β": 101.56}, "minus_measured": {"volume": -0.01, "a": -0.017, "b": -0.044, "c": 0.018, "β": 0.2}, "volume_above_measured_percent": 0.0}, {"method": "r²SCAN", "program": "our DFT code", "values": {"volume": 12.92, "a": 8.147, "b": 16.047, "c": 3.628, "β": 101.4}, "minus_measured": {"volume": -0.09, "a": -0.036, "b": -0.063, "c": 0.005, "β": 0.04}, "volume_above_measured_percent": -0.7, "vCPU_hours": 0.2, "longest_run": "Our DFT code, r²SCAN single point (18 atoms, 48 k-points, spin-polarised): 32 s on 4 vCPUs (Intel Xeon)"}, {"method": "r²SCAN", "program": "VASP 6.6.1", "values": {"volume": 12.89, "a": 8.144, "b": 16.036, "c": 3.626, "β": 101.45}, "minus_measured": {"volume": -0.12, "a": -0.039, "b": -0.074, "c": 0.003, "β": 0.09}, "volume_above_measured_percent": -0.9}, {"method": "r²SCAN+D3", "program": "our DFT code", "values": {"volume": 12.78, "a": 8.121, "b": 15.989, "c": 3.614, "β": 101.39}, "minus_measured": {"volume": -0.23, "a": -0.062, "b": -0.121, "c": -0.009, "β": 0.03}, "volume_above_measured_percent": -1.8, "vCPU_hours": 0.18, "longest_run": "Our DFT code, r²SCAN+D3 single point (18 atoms, 48 k-points, spin-polarised): 33 s on 4 vCPUs (Intel Xeon)"}, {"method": "r²SCAN+D4", "program": "our DFT code", "values": {"volume": 12.82, "a": 8.125, "b": 16.003, "c": 3.62, "β": 101.4}, "minus_measured": {"volume": -0.19, "a": -0.058, "b": -0.107, "c": -0.003, "β": 0.04}, "volume_above_measured_percent": -1.5, "vCPU_hours": 0.21, "longest_run": "Our DFT code, r²SCAN+D4 single point (18 atoms, 48 k-points, spin-polarised): 31 s on 4 vCPUs (Intel Xeon)"}, {"method": "r²SCAN+rVV10", "program": "our DFT code", "values": {"volume": 12.78, "a": 8.12, "b": 15.989, "c": 3.615, "β": 101.39}, "minus_measured": {"volume": -0.23, "a": -0.063, "b": -0.121, "c": -0.008, "β": 0.03}, "volume_above_measured_percent": -1.7, "vCPU_hours": 0.22, "longest_run": "Our DFT code, r²SCAN+rVV10 single point with band energies (18 atoms, 48 k-points, bands at 94 k-points): 19 s on 16 vCPUs (AMD EPYC)"}, {"method": "SCAN", "program": "VASP 6.6.1", "values": {"volume": 12.8, "a": 8.125, "b": 15.995, "c": 3.618, "β": 101.36}, "minus_measured": {"volume": -0.21, "a": -0.058, "b": -0.115, "c": -0.005, "β": 0.0}, "volume_above_measured_percent": -1.6}], "hybrid functionals": [{"method": "B3LYP", "program": "our DFT code", "values": {"volume": 13.26, "a": 8.213, "b": 16.228, "c": 3.655, "β": 101.41}, "minus_measured": {"volume": 0.25, "a": 0.03, "b": 0.118, "c": 0.032, "β": 0.05}, "volume_above_measured_percent": 2.0, "vCPU_hours": 0.44, "longest_run": "Our DFT code, r²SCAN single point (18 atoms, 48 k-points, spin-polarised): 32 s on 4 vCPUs (Intel Xeon)"}, {"method": "HSE06", "program": "our DFT code", "values": {"volume": 12.97, "a": 8.155, "b": 16.077, "c": 3.634, "β": 101.47}, "minus_measured": {"volume": -0.04, "a": -0.028, "b": -0.033, "c": 0.011, "β": 0.11}, "volume_above_measured_percent": -0.3, "vCPU_hours": 0.47, "longest_run": "Our DFT code, HSE06 relaxation (18 atoms, 15 k-points, 5 steps): 38 s on 16 vCPUs (AMD EPYC)"}, {"method": "HSE06+D3", "program": "our DFT code", "values": {"volume": 12.6, "a": 8.085, "b": 15.914, "c": 3.596, "β": 101.39}, "minus_measured": {"volume": -0.41, "a": -0.098, "b": -0.196, "c": -0.027, "β": 0.03}, "volume_above_measured_percent": -3.1, "vCPU_hours": 0.38, "longest_run": "Our DFT code, r²SCAN+rVV10 single point with band energies (18 atoms, 48 k-points, bands at 5 k-points): 24 s on 4 vCPUs (Intel Xeon)"}, {"method": "HSEsol", "program": "our DFT code", "values": {"volume": 12.62, "a": 8.089, "b": 15.91, "c": 3.601, "β": 101.43}, "minus_measured": {"volume": -0.39, "a": -0.094, "b": -0.2, "c": -0.022, "β": 0.07}, "volume_above_measured_percent": -3.0, "vCPU_hours": 1.6, "longest_run": "Our DFT code, HSEsol relaxation (18 atoms, 15 k-points, 7 steps): 4.2 min on 16 vCPUs (Intel Xeon)"}, {"method": "PBE0", "program": "our DFT code", "values": {"volume": 12.96, "a": 8.154, "b": 16.072, "c": 3.632, "β": 101.46}, "minus_measured": {"volume": -0.05, "a": -0.029, "b": -0.038, "c": 0.009, "β": 0.1}, "volume_above_measured_percent": -0.4, "vCPU_hours": 0.43, "longest_run": "Our DFT code, r²SCAN single point (18 atoms, 48 k-points, spin-polarised): 32 s on 4 vCPUs (Intel Xeon)"}, {"method": "r²SCAN0", "program": "our DFT code", "values": {"volume": 12.79, "a": 8.124, "b": 15.985, "c": 3.618, "β": 101.43}, "minus_measured": {"volume": -0.22, "a": -0.059, "b": -0.125, "c": -0.005, "β": 0.07}, "volume_above_measured_percent": -1.7, "vCPU_hours": 0.48, "longest_run": "Our DFT code, r²SCAN single point (18 atoms, 48 k-points, spin-polarised): 32 s on 4 vCPUs (Intel Xeon)"}, {"method": "r²SCANh", "program": "our DFT code", "values": {"volume": 12.87, "a": 8.138, "b": 16.023, "c": 3.624, "β": 101.41}, "minus_measured": {"volume": -0.14, "a": -0.045, "b": -0.087, "c": 0.001, "β": 0.05}, "volume_above_measured_percent": -1.1, "vCPU_hours": 0.44, "longest_run": "Our DFT code, r²SCAN single point (18 atoms, 48 k-points, spin-polarised): 32 s on 4 vCPUs (Intel Xeon)"}]}, "without_a_value": [{"methods": ["OFR2 in VASP"], "why": "Our set-up doesn't run it."}]}